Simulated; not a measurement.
{"formula": "MnF2", "space_group": "P4_2/mnm", "property": "stiffness", "units": {"bulk modulus": "GPa", "isotropic shear modulus": "GPa", "elastic constant C₁₁": "GPa", "elastic constant C₁₂": "GPa", "elastic constant C₁₃": "GPa", "elastic constant C₃₃": "GPa", "elastic constant C₄₄": "GPa", "elastic constant C₆₆": "GPa"}, "notes": ["Crystals usually soften as they warm, so a modulus that is measured at room temperature tends to lie below the true one at 0 K.", "The starting structure is a measured one from the Crystallography Open Database, with 6 atoms in the primitive cell.", "The ground states with a U are in r²SCAN+U (U = 1.7 eV on Mn) and PBE+U (U = 3.9 eV on Mn).", "Each ground state has the lowest of a few collinear magnetic orders, which needn't be the real crystal's.", "A method without structure_from relaxed the crystal itself. Its time sums all of its runs on this crystal, with any search of magnetic orders. A method with structure_from starts from that ground state, whose runs its time leaves out, and so does one with relaxed_again_from, which then relaxes the crystal by its own method. Runs on elements and free atoms, which many crystals share, are mostly left out too. Machines differ, so like runs' times can differ severalfold. K-points are counted before symmetry."], "caution": "Some of these results are doubtful; see the notes after them.", "measured": [{"quantity": "bulk modulus", "value": 88.3, "conditions": "at room temperature, from the elastic constants, on a single crystal", "source": "assessed by Jones, thesis, 1976"}, {"quantity": "isotropic shear modulus", "value": 30, "conditions": "at room temperature, from the elastic constants, on a single crystal", "source": "assessed by Jones, thesis, 1976", "remark": "In a magnet, the spins and their domains can soften a measured modulus."}, {"quantity": "elastic constant C₁₁", "value": 101.9, "conditions": "at room temperature, by averaging earlier measurements", "source": "assessed by Ohlendorf et al., arXiv:2601.19343, 2026", "remark": "In a magnet, the spins and their domains can soften a measured modulus."}, {"quantity": "elastic constant C₁₂", "value": 79.7, "conditions": "at room temperature, by averaging earlier measurements", "source": "assessed by Ohlendorf et al., arXiv:2601.19343, 2026", "remark": "In a magnet, the spins and their domains can soften a measured modulus."}, {"quantity": "elastic constant C₁₃", "value": 70.9, "conditions": "at room temperature, by averaging earlier measurements", "source": "assessed by Ohlendorf et al., arXiv:2601.19343, 2026", "remark": "In a magnet, the spins and their domains can soften a measured modulus."}, {"quantity": "elastic constant C₃₃", "value": 165.3, "conditions": "at room temperature, by averaging earlier measurements", "source": "assessed by Ohlendorf et al., arXiv:2601.19343, 2026", "remark": "In a magnet, the spins and their domains can soften a measured modulus."}, {"quantity": "elastic constant C₄₄", "value": 30.9, "conditions": "at room temperature, by averaging earlier measurements", "source": "assessed by Ohlendorf et al., arXiv:2601.19343, 2026", "remark": "In a magnet, the spins and their domains can soften a measured modulus."}, {"quantity": "elastic constant C₆₆", "value": 69.7, "conditions": "at room temperature, by averaging earlier measurements", "source": "assessed by Ohlendorf et al., arXiv:2601.19343, 2026", "remark": "In a magnet, the spins and their domains can soften a measured modulus."}], "calculated": {"learned potentials": [{"method": "PET-OMat, Reuss's bound at 300 K, on a structure that the potential relaxed and DFT didn't", "program": "the learned potential PET-OMat", "relaxed_again_from": "r²SCAN+U", "calculation": "quasi-harmonic phonons in a learned potential", "values": {"bulk modulus": 77.5}, "details": {"bulk modulus": "and 79.4 at 0 K without vibrations"}, "minus_measured": {"bulk modulus": -10.8}, "vCPU_hours": 0.079, "longest_run": "The learned potential PET-OMat, relaxation, and quasi-harmonic phonons in supercells (6-atom unit cell): 64 s on 4 vCPUs (AMD EPYC)"}], "the local density approximation": [{"method": "LDA", "program": "our DFT code", "structure_from": "LDA", "calculation": "small strains", "magnetic_order_of_its_ground_state": "antiferromagnetic", "values": {"bulk modulus": 108, "isotropic shear modulus": 27.3, "elastic constant C₁₁": 119, "elastic constant C₁₂": 103, "elastic constant C₁₃": 90.7, "elastic constant C₃₃": 176, "elastic constant C₄₄": 26.2, "elastic constant C₆₆": 74.1}, "minus_measured": {"bulk modulus": 20, "isotropic shear modulus": -2.7, "elastic constant C₁₁": 17, "elastic constant C₁₂": 23, "elastic constant C₁₃": 19.8, "elastic constant C₃₃": 11, "elastic constant C₄₄": -4.7, "elastic constant C₆₆": 4.4}, "vCPU_hours": 0.24, "longest_run": "Our DFT code, LDA relaxation in a fixed cell for the elastic constants (6 atoms, 250 k-points, spin-polarised, 3 steps): 24 s on 16 vCPUs (Intel Xeon)"}], "GGAs": [{"method": "AM05", "program": "VASP 6.6.1", "structure_from": "AM05", "calculation": "small strains", "magnetic_order_of_its_ground_state": "antiferromagnetic", "values": {"bulk modulus": 87.5, "isotropic shear modulus": 28.1, "elastic constant C₁₁": 101, "elastic constant C₁₂": 77.8, "elastic constant C₁₃": 71.7, "elastic constant C₃₃": 154, "elastic constant C₄₄": 26.2, "elastic constant C₆₆": 63.9}, "minus_measured": {"bulk modulus": -0.8, "isotropic shear modulus": -1.9, "elastic constant C₁₁": -1, "elastic constant C₁₂": -1.9, "elastic constant C₁₃": 0.8, "elastic constant C₃₃": -11, "elastic constant C₄₄": -4.7, "elastic constant C₆₆": -5.8}}, {"method": "BLYP", "program": "our DFT code", "structure_from": "BLYP", "calculation": "small strains", "magnetic_order_of_its_ground_state": "antiferromagnetic", "values": {"bulk modulus": 80.8, "isotropic shear modulus": 27.6, "elastic constant C₁₁": 94.9, "elastic constant C₁₂": 71.2, "elastic constant C₁₃": 64.5, "elastic constant C₃₃": 147, "elastic constant C₄₄": 25.8, "elastic constant C₆₆": 59.8}, "minus_measured": {"bulk modulus": -7.5, "isotropic shear modulus": -2.4, "elastic constant C₁₁": -7.0, "elastic constant C₁₂": -8.5, "elastic constant C₁₃": -6.4, "elastic constant C₃₃": -18, "elastic constant C₄₄": -5.1, "elastic constant C₆₆": -9.9}, "vCPU_hours": 0.13, "longest_run": "Our DFT code, BLYP relaxation in a fixed cell for the elastic constants (6 atoms, 192 k-points, spin-polarised, 4 steps): 16 s on 4 vCPUs (Intel Xeon)"}, {"method": "PBE", "program": "our DFT code", "structure_from": "PBE", "calculation": "small strains", "magnetic_order_of_its_ground_state": "antiferromagnetic", "values": {"bulk modulus": 84.2, "isotropic shear modulus": 27.2, "elastic constant C₁₁": 97.0, "elastic constant C₁₂": 74.8, "elastic constant C₁₃": 68.9, "elastic constant C₃₃": 150, "elastic constant C₄₄": 25.5, "elastic constant C₆₆": 61.4}, "minus_measured": {"bulk modulus": -4.1, "isotropic shear modulus": -2.8, "elastic constant C₁₁": -4.9, "elastic constant C₁₂": -4.9, "elastic constant C₁₃": -2.0, "elastic constant C₃₃": -15, "elastic constant C₄₄": -5.4, "elastic constant C₆₆": -8.3}, "vCPU_hours": 0.25, "longest_run": "Our DFT code, PBE relaxation in a fixed cell for the elastic constants (6 atoms, 216 k-points, spin-polarised, 3 steps): 23 s on 16 vCPUs (Intel Xeon)"}, {"method": "PBEsol", "program": "our DFT code", "structure_from": "PBEsol", "calculation": "small strains", "magnetic_order_of_its_ground_state": "antiferromagnetic", "values": {"bulk modulus": 94.1, "isotropic shear modulus": 27.5, "elastic constant C₁₁": 106, "elastic constant C₁₂": 85.7, "elastic constant C₁₃": 78.4, "elastic constant C₃₃": 161, "elastic constant C₄₄": 25.8, "elastic constant C₆₆": 66.7}, "minus_measured": {"bulk modulus": 5.8, "isotropic shear modulus": -2.5, "elastic constant C₁₁": 4, "elastic constant C₁₂": 6.0, "elastic constant C₁₃": 7.5, "elastic constant C₃₃": -4, "elastic constant C₄₄": -5.1, "elastic constant C₆₆": -3.0}, "vCPU_hours": 0.12, "longest_run": "Our DFT code, PBEsol relaxation in a fixed cell for the elastic constants (6 atoms, 216 k-points, spin-polarised, 4 steps): 22 s on 4 vCPUs (Intel Xeon)"}, {"method": "PBEsol, Reuss's bound at 300 K, on the crystal relaxed again in that", "program": "Our DFT code; the learned potential PET-OMat", "relaxed_again_from": "r²SCAN+U", "calculation": "quasi-harmonic phonons", "magnetic_order_of_its_ground_state": "antiferromagnetic", "notes": ["Learned potentials only chose its wavevectors and screened its stability."], "caution": "Some of these results are doubtful; see the notes after them.", "values": {"bulk modulus": 89.6}, "details": {"bulk modulus": "and 93.0 at 0 K without vibrations"}, "minus_measured": {"bulk modulus": 1.3}, "vCPU_hours": 7.9, "longest_run": "Our DFT code, PBEsol single point (24 atoms, 90 k-points, spin-polarised): 2.6 min on 16 vCPUs (Intel Xeon)", "notes_on_the_results": {"notes": ["At 100 K these wavevectors give −1.1, which may be far off, since they stand poorly for the lowest modes."]}}, {"method": "revPBE", "program": "our DFT code", "structure_from": "revPBE", "calculation": "small strains", "magnetic_order_of_its_ground_state": "antiferromagnetic", "values": {"bulk modulus": 74.2, "isotropic shear modulus": 26.5, "elastic constant C₁₁": 87.0, "elastic constant C₁₂": 62.8, "elastic constant C₁₃": 60.6, "elastic constant C₃₃": 140, "elastic constant C₄₄": 24.8, "elastic constant C₆₆": 56.1}, "minus_measured": {"bulk modulus": -14.1, "isotropic shear modulus": -3.5, "elastic constant C₁₁": -14.9, "elastic constant C₁₂": -16.9, "elastic constant C₁₃": -10.3, "elastic constant C₃₃": -25, "elastic constant C₄₄": -6.1, "elastic constant C₆₆": -13.6}, "vCPU_hours": 0.27, "longest_run": "Our DFT code, revPBE relaxation in a fixed cell for the elastic constants (6 atoms, 192 k-points, spin-polarised, 3 steps): 31 s on 16 vCPUs (Intel Xeon)"}, {"method": "RPBE", "program": "our DFT code", "structure_from": "RPBE", "calculation": "small strains", "magnetic_order_of_its_ground_state": "antiferromagnetic", "values": {"bulk modulus": 72.1, "isotropic shear modulus": 26.3, "elastic constant C₁₁": 84.8, "elastic constant C₁₂": 60.4, "elastic constant C₁₃": 58.8, "elastic constant C₃₃": 137, "elastic constant C₄₄": 24.5, "elastic constant C₆₆": 54.9}, "minus_measured": {"bulk modulus": -16.2, "isotropic shear modulus": -3.7, "elastic constant C₁₁": -17.1, "elastic constant C₁₂": -19.3, "elastic constant C₁₃": -12.1, "elastic constant C₃₃": -28, "elastic constant C₄₄": -6.4, "elastic constant C₆₆": -14.8}, "vCPU_hours": 0.11, "longest_run": "Our DFT code, RPBE relaxation in a fixed cell for the elastic constants (6 atoms, 192 k-points, spin-polarised, 4 steps): 14 s on 4 vCPUs (Intel Xeon)"}], "GGAs with dispersion forces": [{"method": "BEEF-vdW", "program": "VASP 6.6.1", "structure_from": "BEEF-vdW", "calculation": "small strains", "magnetic_order_of_its_ground_state": "antiferromagnetic", "values": {"bulk modulus": 79.9, "isotropic shear modulus": 27.5, "elastic constant C₁₁": 92.7, "elastic constant C₁₂": 72.0, "elastic constant C₁₃": 63.5, "elastic constant C₃₃": 146, "elastic constant C₄₄": 27.1, "elastic constant C₆₆": 61.0}, "minus_measured": {"bulk modulus": -8.4, "isotropic shear modulus": -2.5, "elastic constant C₁₁": -9.2, "elastic constant C₁₂": -7.7, "elastic constant C₁₃": -7.4, "elastic constant C₃₃": -19, "elastic constant C₄₄": -3.8, "elastic constant C₆₆": -8.7}}, {"method": "optB86b-vdW", "program": "VASP 6.6.1", "structure_from": "optB86b-vdW", "calculation": "small strains", "magnetic_order_of_its_ground_state": "antiferromagnetic", "values": {"bulk modulus": 91.3, "isotropic shear modulus": 26.8, "elastic constant C₁₁": 103, "elastic constant C₁₂": 84.6, "elastic constant C₁₃": 75.0, "elastic constant C₃₃": 156, "elastic constant C₄₄": 25.9, "elastic constant C₆₆": 66.4}, "minus_measured": {"bulk modulus": 3.0, "isotropic shear modulus": -3.2, "elastic constant C₁₁": 1, "elastic constant C₁₂": 4.9, "elastic constant C₁₃": 4.1, "elastic constant C₃₃": -9, "elastic constant C₄₄": -5.0, "elastic constant C₆₆": -3.3}}, {"method": "optB88-vdW", "program": "VASP 6.6.1", "structure_from": "optB88-vdW", "calculation": "small strains", "magnetic_order_of_its_ground_state": "antiferromagnetic", "values": {"bulk modulus": 91.3, "isotropic shear modulus": 26.7, "elastic constant C₁₁": 103, "elastic constant C₁₂": 85.0, "elastic constant C₁₃": 74.9, "elastic constant C₃₃": 157, "elastic constant C₄₄": 25.9, "elastic constant C₆₆": 66.7}, "minus_measured": {"bulk modulus": 3.0, "isotropic shear modulus": -3.3, "elastic constant C₁₁": 1, "elastic constant C₁₂": 5.3, "elastic constant C₁₃": 4.0, "elastic constant C₃₃": -8, "elastic constant C₄₄": -5.0, "elastic constant C₆₆": -3.0}}, {"method": "PBE+D3", "program": "our DFT code", "structure_from": "PBE+D3", "calculation": "small strains", "magnetic_order_of_its_ground_state": "antiferromagnetic", "caution": "Some of these results are doubtful; see the notes after them.", "values": {"bulk modulus": 89.5, "isotropic shear modulus": 26.7, "elastic constant C₁₁": 101, "elastic constant C₁₂": 82.8, "elastic constant C₁₃": 73.4, "elastic constant C₃₃": 154, "elastic constant C₄₄": 25.8, "elastic constant C₆₆": 66.1}, "minus_measured": {"bulk modulus": 1.2, "isotropic shear modulus": -3.3, "elastic constant C₁₁": -1, "elastic constant C₁₂": 3.1, "elastic constant C₁₃": 2.5, "elastic constant C₃₃": -11, "elastic constant C₄₄": -5.1, "elastic constant C₆₆": -3.6}, "vCPU_hours": 0.15, "longest_run": "Our DFT code, PBE+D3 relaxation in a fixed cell for the elastic constants (6 atoms, 216 k-points, spin-polarised, 4 steps): 34 s on 4 vCPUs (Intel Xeon)"}, {"method": "rev-vdW-DF2", "program": "VASP 6.6.1", "structure_from": "rev-vdW-DF2", "calculation": "small strains", "magnetic_order_of_its_ground_state": "antiferromagnetic", "values": {"bulk modulus": 89.8, "isotropic shear modulus": 26.9, "elastic constant C₁₁": 102, "elastic constant C₁₂": 82.8, "elastic constant C₁₃": 73.6, "elastic constant C₃₃": 155, "elastic constant C₄₄": 25.8, "elastic constant C₆₆": 65.7}, "minus_measured": {"bulk modulus": 1.5, "isotropic shear modulus": -3.1, "elastic constant C₁₁": 0, "elastic constant C₁₂": 3.1, "elastic constant C₁₃": 2.7, "elastic constant C₃₃": -10, "elastic constant C₄₄": -5.1, "elastic constant C₆₆": -4.0}}, {"method": "revPBE+D3", "program": "our DFT code", "structure_from": "revPBE+D3", "calculation": "small strains", "magnetic_order_of_its_ground_state": "antiferromagnetic", "caution": "Some of these results are doubtful; see the notes after them.", "values": {"bulk modulus": 84.5, "isotropic shear modulus": 25.2, "elastic constant C₁₁": 94.2, "elastic constant C₁₂": 79.7, "elastic constant C₁₃": 68.8, "elastic constant C₃₃": 147, "elastic constant C₄₄": 25.8, "elastic constant C₆₆": 65.8}, "minus_measured": {"bulk modulus": -3.8, "isotropic shear modulus": -4.8, "elastic constant C₁₁": -7.7, "elastic constant C₁₂": 0.0, "elastic constant C₁₃": -2.1, "elastic constant C₃₃": -18, "elastic constant C₄₄": -5.1, "elastic constant C₆₆": -3.9}, "vCPU_hours": 0.26, "longest_run": "Our DFT code, revPBE+D3 relaxation in a fixed cell for the elastic constants (6 atoms, 216 k-points, spin-polarised, 5 steps): 35 s on 16 vCPUs (Intel Xeon)"}, {"method": "rVV10", "program": "VASP 6.6.1", "structure_from": "rVV10", "calculation": "small strains", "magnetic_order_of_its_ground_state": "antiferromagnetic", "values": {"bulk modulus": 91.6, "isotropic shear modulus": 23.8, "elastic constant C₁₁": 99.2, "elastic constant C₁₂": 87.2, "elastic constant C₁₃": 76.7, "elastic constant C₃₃": 156, "elastic constant C₄₄": 24.8, "elastic constant C₆₆": 65.5}, "minus_measured": {"bulk modulus": 3.3, "isotropic shear modulus": -6.2, "elastic constant C₁₁": -2.7, "elastic constant C₁₂": 7.5, "elastic constant C₁₃": 5.8, "elastic constant C₃₃": -9, "elastic constant C₄₄": -6.1, "elastic constant C₆₆": -4.2}}, {"method": "vdW-DF-cx", "program": "VASP 6.6.1", "structure_from": "vdW-DF-cx", "calculation": "small strains", "magnetic_order_of_its_ground_state": "antiferromagnetic", "values": {"bulk modulus": 88.6, "isotropic shear modulus": 27.0, "elastic constant C₁₁": 100, "elastic constant C₁₂": 80.6, "elastic constant C₁₃": 73.1, "elastic constant C₃₃": 154, "elastic constant C₄₄": 25.8, "elastic constant C₆₆": 65.4}, "minus_measured": {"bulk modulus": 0.3, "isotropic shear modulus": -3.0, "elastic constant C₁₁": -2, "elastic constant C₁₂": 0.9, "elastic constant C₁₃": 2.2, "elastic constant C₃₃": -11, "elastic constant C₄₄": -5.1, "elastic constant C₆₆": -4.3}}, {"method": "vdW-DF2", "program": "VASP 6.6.1", "structure_from": "vdW-DF2", "calculation": "small strains", "magnetic_order_of_its_ground_state": "antiferromagnetic", "values": {"bulk modulus": 84.2, "isotropic shear modulus": 25.8, "elastic constant C₁₁": 95.8, "elastic constant C₁₂": 78.3, "elastic constant C₁₃": 67.7, "elastic constant C₃₃": 148, "elastic constant C₄₄": 25.5, "elastic constant C₆₆": 61.4}, "minus_measured": {"bulk modulus": -4.1, "isotropic shear modulus": -4.2, "elastic constant C₁₁": -6.1, "elastic constant C₁₂": -1.4, "elastic constant C₁₃": -3.2, "elastic constant C₃₃": -17, "elastic constant C₄₄": -5.4, "elastic constant C₆₆": -8.3}}, {"method": "vdW-DF3-opt2", "program": "VASP 6.6.1", "structure_from": "vdW-DF3-opt2", "calculation": "small strains", "magnetic_order_of_its_ground_state": "antiferromagnetic", "values": {"bulk modulus": 92.3, "isotropic shear modulus": 26.9, "elastic constant C₁₁": 104, "elastic constant C₁₂": 85.6, "elastic constant C₁₃": 75.6, "elastic constant C₃₃": 158, "elastic constant C₄₄": 25.8, "elastic constant C₆₆": 66.6}, "minus_measured": {"bulk modulus": 4.0, "isotropic shear modulus": -3.1, "elastic constant C₁₁": 2, "elastic constant C₁₂": 5.9, "elastic constant C₁₃": 4.7, "elastic constant C₃₃": -7, "elastic constant C₄₄": -5.1, "elastic constant C₆₆": -3.1}}], "meta-GGAs": [{"method": "LAK", "program": "VASP 6.6.1", "structure_from": "LAK", "calculation": "small strains", "magnetic_order_of_its_ground_state": "antiferromagnetic", "values": {"bulk modulus": 101, "isotropic shear modulus": 25.6, "elastic constant C₁₁": 110, "elastic constant C₁₂": 98.7, "elastic constant C₁₃": 81.8, "elastic constant C₃₃": 177, "elastic constant C₄₄": 26.6, "elastic constant C₆₆": 74.2}, "minus_measured": {"bulk modulus": 13, "isotropic shear modulus": -4.4, "elastic constant C₁₁": 8, "elastic constant C₁₂": 19.0, "elastic constant C₁₃": 10.9, "elastic constant C₃₃": 12, "elastic constant C₄₄": -4.3, "elastic constant C₆₆": 4.5}}, {"method": "MS2", "program": "VASP 6.6.1", "structure_from": "MS2", "calculation": "small strains", "magnetic_order_of_its_ground_state": "antiferromagnetic", "values": {"bulk modulus": 93.2, "isotropic shear modulus": 27.4, "elastic constant C₁₁": 104, "elastic constant C₁₂": 84.9, "elastic constant C₁₃": 78.0, "elastic constant C₃₃": 163, "elastic constant C₄₄": 26.2, "elastic constant C₆₆": 67.8}, "minus_measured": {"bulk modulus": 4.9, "isotropic shear modulus": -2.6, "elastic constant C₁₁": 2, "elastic constant C₁₂": 5.2, "elastic constant C₁₃": 7.1, "elastic constant C₃₃": -2, "elastic constant C₄₄": -4.7, "elastic constant C₆₆": -1.9}}, {"method": "OFR2", "program": "VASP 6.6.1", "structure_from": "OFR2", "calculation": "small strains", "magnetic_order_of_its_ground_state": "antiferromagnetic", "values": {"bulk modulus": 96.6, "isotropic shear modulus": 26.0, "elastic constant C₁₁": 106, "elastic constant C₁₂": 90.1, "elastic constant C₁₃": 81.5, "elastic constant C₃₃": 162, "elastic constant C₄₄": 25.4, "elastic constant C₆₆": 69.2}, "minus_measured": {"bulk modulus": 8.3, "isotropic shear modulus": -4.0, "elastic constant C₁₁": 4, "elastic constant C₁₂": 10.4, "elastic constant C₁₃": 10.6, "elastic constant C₃₃": -3, "elastic constant C₄₄": -5.5, "elastic constant C₆₆": -0.5}}, {"method": "revTPSS", "program": "VASP 6.6.1", "structure_from": "revTPSS", "calculation": "small strains", "magnetic_order_of_its_ground_state": "antiferromagnetic", "values": {"bulk modulus": 89.4, "isotropic shear modulus": 26.2, "elastic constant C₁₁": 100, "elastic constant C₁₂": 81.5, "elastic constant C₁₃": 74.6, "elastic constant C₃₃": 155, "elastic constant C₄₄": 24.7, "elastic constant C₆₆": 65.2}, "minus_measured": {"bulk modulus": 1.1, "isotropic shear modulus": -3.8, "elastic constant C₁₁": -2, "elastic constant C₁₂": 1.8, "elastic constant C₁₃": 3.7, "elastic constant C₃₃": -10, "elastic constant C₄₄": -6.2, "elastic constant C₆₆": -4.5}}, {"method": "r²SCAN", "program": "our DFT code", "structure_from": "r²SCAN", "calculation": "small strains", "magnetic_order_of_its_ground_state": "antiferromagnetic", "values": {"bulk modulus": 97.5, "isotropic shear modulus": 29.3, "elastic constant C₁₁": 110, "elastic constant C₁₂": 89.8, "elastic constant C₁₃": 80.1, "elastic constant C₃₃": 169, "elastic constant C₄₄": 28.2, "elastic constant C₆₆": 72.3}, "minus_measured": {"bulk modulus": 9.2, "isotropic shear modulus": -0.7, "elastic constant C₁₁": 8, "elastic constant C₁₂": 10.1, "elastic constant C₁₃": 9.2, "elastic constant C₃₃": 4, "elastic constant C₄₄": -2.7, "elastic constant C₆₆": 2.6}, "vCPU_hours": 0.42, "longest_run": "Our DFT code, r²SCAN relaxation in a fixed cell for the elastic constants (6 atoms, 216 k-points, spin-polarised, 3 steps): 47 s on 16 vCPUs (Intel Xeon)"}, {"method": "r²SCAN", "program": "VASP 6.6.1", "structure_from": "r²SCAN", "calculation": "small strains", "magnetic_order_of_its_ground_state": "antiferromagnetic", "values": {"bulk modulus": 96.2, "isotropic shear modulus": 28.2, "elastic constant C₁₁": 107, "elastic constant C₁₂": 89.4, "elastic constant C₁₃": 79.2, "elastic constant C₃₃": 168, "elastic constant C₄₄": 27.9, "elastic constant C₆₆": 72.4}, "minus_measured": {"bulk modulus": 7.9, "isotropic shear modulus": -1.8, "elastic constant C₁₁": 5, "elastic constant C₁₂": 9.7, "elastic constant C₁₃": 8.3, "elastic constant C₃₃": 3, "elastic constant C₄₄": -3.0, "elastic constant C₆₆": 2.7}}, {"method": "r²SCAN+D3", "program": "our DFT code", "structure_from": "r²SCAN+D3", "calculation": "small strains", "magnetic_order_of_its_ground_state": "antiferromagnetic", "caution": "Some of these results are doubtful; see the notes after them.", "values": {"bulk modulus": 99.1, "isotropic shear modulus": 27.8, "elastic constant C₁₁": 109, "elastic constant C₁₂": 93.4, "elastic constant C₁₃": 82.0, "elastic constant C₃₃": 172, "elastic constant C₄₄": 28.1, "elastic constant C₆₆": 74.4}, "minus_measured": {"bulk modulus": 10.8, "isotropic shear modulus": -2.2, "elastic constant C₁₁": 7, "elastic constant C₁₂": 13.7, "elastic constant C₁₃": 11.1, "elastic constant C₃₃": 7, "elastic constant C₄₄": -2.8, "elastic constant C₆₆": 4.7}, "vCPU_hours": 0.28, "longest_run": "Our DFT code, r²SCAN+D3 relaxation in a fixed cell for the elastic constants (6 atoms, 216 k-points, spin-polarised, 4 steps): 39 s on 4 vCPUs (Intel Xeon)"}, {"method": "r²SCAN+D4", "program": "our DFT code", "structure_from": "r²SCAN+D4", "calculation": "small strains", "magnetic_order_of_its_ground_state": "antiferromagnetic", "values": {"bulk modulus": 98.8, "isotropic shear modulus": 28.1, "elastic constant C₁₁": 109, "elastic constant C₁₂": 92.7, "elastic constant C₁₃": 81.5, "elastic constant C₃₃": 171, "elastic constant C₄₄": 28.2, "elastic constant C₆₆": 73.7}, "minus_measured": {"bulk modulus": 10.5, "isotropic shear modulus": -1.9, "elastic constant C₁₁": 7, "elastic constant C₁₂": 13.0, "elastic constant C₁₃": 10.6, "elastic constant C₃₃": 6, "elastic constant C₄₄": -2.7, "elastic constant C₆₆": 4.0}, "vCPU_hours": 0.44, "longest_run": "Our DFT code, r²SCAN+D4 relaxation in a fixed cell for the elastic constants (6 atoms, 216 k-points, spin-polarised, 5 steps): 58 s on 16 vCPUs (Intel Xeon)"}, {"method": "r²SCAN+rVV10", "program": "our DFT code", "structure_from": "r²SCAN+rVV10", "calculation": "small strains", "magnetic_order_of_its_ground_state": "antiferromagnetic", "values": {"bulk modulus": 97.9, "isotropic shear modulus": 26.3, "elastic constant C₁₁": 105, "elastic constant C₁₂": 92.7, "elastic constant C₁₃": 82.2, "elastic constant C₃₃": 173, "elastic constant C₄₄": 28.1, "elastic constant C₆₆": 74.7}, "minus_measured": {"bulk modulus": 9.6, "isotropic shear modulus": -3.7, "elastic constant C₁₁": 3, "elastic constant C₁₂": 13.0, "elastic constant C₁₃": 11.3, "elastic constant C₃₃": 8, "elastic constant C₄₄": -2.8, "elastic constant C₆₆": 5.0}, "vCPU_hours": 0.93, "longest_run": "Our DFT code, r²SCAN+rVV10 relaxation in a fixed cell for the elastic constants (6 atoms, 216 k-points, spin-polarised, 4 steps): 86 s on 16 vCPUs (Intel Xeon)"}, {"method": "SCAN", "program": "VASP 6.6.1", "structure_from": "SCAN", "calculation": "small strains", "magnetic_order_of_its_ground_state": "antiferromagnetic", "values": {"bulk modulus": 103, "isotropic shear modulus": 30.7, "elastic constant C₁₁": 118, "elastic constant C₁₂": 95.2, "elastic constant C₁₃": 83.0, "elastic constant C₃₃": 173, "elastic constant C₄₄": 27.7, "elastic constant C₆₆": 76.3}, "minus_measured": {"bulk modulus": 15, "isotropic shear modulus": 0.7, "elastic constant C₁₁": 16, "elastic constant C₁₂": 15.5, "elastic constant C₁₃": 12.1, "elastic constant C₃₃": 8, "elastic constant C₄₄": -3.2, "elastic constant C₆₆": 6.6}}], "functionals with a Hubbard U": [{"method": "PBE+U", "program": "our DFT code", "structure_from": "PBE+U", "calculation": "small strains", "magnetic_order_of_its_ground_state": "antiferromagnetic", "values": {"bulk modulus": 79.2, "isotropic shear modulus": 27.9, "elastic constant C₁₁": 91.6, "elastic constant C₁₂": 70.1, "elastic constant C₁₃": 63.2, "elastic constant C₃₃": 149, "elastic constant C₄₄": 27.0, "elastic constant C₆₆": 62.5}, "minus_measured": {"bulk modulus": -9.1, "isotropic shear modulus": -2.1, "elastic constant C₁₁": -10.3, "elastic constant C₁₂": -9.6, "elastic constant C₁₃": -7.7, "elastic constant C₃₃": -16, "elastic constant C₄₄": -3.9, "elastic constant C₆₆": -7.2}, "vCPU_hours": 0.33, "longest_run": "Our DFT code, PBE+U relaxation in a fixed cell for the elastic constants (6 atoms, 192 k-points, spin-polarised, 4 steps): 70 s on 4 vCPUs (Intel Xeon)"}, {"method": "r²SCAN+U", "program": "our DFT code", "structure_from": "r²SCAN+U", "calculation": "small strains", "magnetic_order_of_its_ground_state": "antiferromagnetic", "values": {"bulk modulus": 93.9, "isotropic shear modulus": 29.7, "elastic constant C₁₁": 106, "elastic constant C₁₂": 86.2, "elastic constant C₁₃": 76.2, "elastic constant C₃₃": 168, "elastic constant C₄₄": 29.0, "elastic constant C₆₆": 72.3}, "minus_measured": {"bulk modulus": 5.6, "isotropic shear modulus": -0.3, "elastic constant C₁₁": 4, "elastic constant C₁₂": 6.5, "elastic constant C₁₃": 5.3, "elastic constant C₃₃": 3, "elastic constant C₄₄": -1.9, "elastic constant C₆₆": 2.6}, "vCPU_hours": 0.42, "longest_run": "Our DFT code, r²SCAN+U relaxation in a fixed cell for the elastic constants (6 atoms, 216 k-points, spin-polarised, 3 steps): 58 s on 16 vCPUs (Intel Xeon)"}, {"method": "r²SCAN+U, Reuss's bound at 300 K", "program": "Our DFT code; the learned potential PET-OMat", "structure_from": "r²SCAN+U", "calculation": "quasi-harmonic phonons", "magnetic_order_of_its_ground_state": "antiferromagnetic", "notes": ["Learned potentials only chose its wavevectors and screened its stability."], "caution": "Some of these results are doubtful; see the notes after them.", "values": {"bulk modulus": 91.8}, "details": {"bulk modulus": "and 94.7 at 0 K without vibrations"}, "minus_measured": {"bulk modulus": 3.5}, "vCPU_hours": 16, "longest_run": "Our DFT code, r²SCAN+U single point (36 atoms, 24 k-points, spin-polarised): 5.2 min on 16 vCPUs (Intel Xeon)", "notes_on_the_results": {"notes": ["At 100 K these wavevectors give −2.0, which may be far off, since they stand poorly for the lowest modes."]}}], "hybrid functionals": [{"method": "B3LYP", "program": "our DFT code", "structure_from": "B3LYP", "calculation": "small strains in a hybrid", "magnetic_order_of_its_ground_state": "antiferromagnetic", "caution": "Some of these results are doubtful; see the notes after them.", "values": {"bulk modulus": 88.2, "isotropic shear modulus": 30.7, "elastic constant C₁₁": 103, "elastic constant C₁₂": 79.1, "elastic constant C₁₃": 69.5, "elastic constant C₃₃": 163, "elastic constant C₄₄": 29.6, "elastic constant C₆₆": 67.9}, "minus_measured": {"bulk modulus": -0.1, "isotropic shear modulus": 0.7, "elastic constant C₁₁": 1, "elastic constant C₁₂": -0.6, "elastic constant C₁₃": -1.4, "elastic constant C₃₃": -2, "elastic constant C₄₄": -1.3, "elastic constant C₆₆": -1.8}, "vCPU_hours": 1.9, "longest_run": "Our DFT code, B3LYP relaxation in a fixed cell for the elastic constants (6 atoms, 54 k-points, spin-polarised, 6 steps): 3.3 min on 16 vCPUs (AMD EPYC)", "notes_on_the_results": {"notes": ["Our DFT code strained the relaxed crystal in B3LYP. Its stresses aren't corrected for its coarse k-mesh, since r²SCAN may not hold this insulator's state."]}}, {"method": "HSE06", "program": "our DFT code", "structure_from": "HSE06", "calculation": "small strains in HSE06", "magnetic_order_of_its_ground_state": "antiferromagnetic", "notes": ["Our DFT code strained the relaxed crystal in HSE06. Its stresses aren't corrected for its coarse k-mesh, since r²SCAN may not hold this insulator's state."], "values": {"bulk modulus": 90.6, "isotropic shear modulus": 30.7, "elastic constant C₁₁": 104, "elastic constant C₁₂": 81.5, "elastic constant C₁₃": 72.5, "elastic constant C₃₃": 167, "elastic constant C₄₄": 29.8, "elastic constant C₆₆": 69.9}, "minus_measured": {"bulk modulus": 2.3, "isotropic shear modulus": 0.7, "elastic constant C₁₁": 2, "elastic constant C₁₂": 1.8, "elastic constant C₁₃": 1.6, "elastic constant C₃₃": 2, "elastic constant C₄₄": -1.1, "elastic constant C₆₆": 0.2}, "vCPU_hours": 6.4, "longest_run": "Our DFT code, HSE06 relaxation in a fixed cell for the elastic constants (6 atoms, 64 k-points, spin-polarised, 5 steps): 8.9 min on 16 vCPUs (Intel Xeon)"}, {"method": "HSE06+D3", "program": "our DFT code", "structure_from": "HSE06+D3", "calculation": "small strains in HSE06", "magnetic_order_of_its_ground_state": "antiferromagnetic", "notes": ["Our DFT code strained the relaxed crystal in HSE06+D3. Its stresses aren't corrected for its coarse k-mesh, since r²SCAN may not hold this insulator's state."], "caution": "Some of these results are doubtful; see the notes after them.", "values": {"bulk modulus": 96.5, "isotropic shear modulus": 30.2, "elastic constant C₁₁": 109, "elastic constant C₁₂": 89.7, "elastic constant C₁₃": 77.5, "elastic constant C₃₃": 172, "elastic constant C₄₄": 29.8, "elastic constant C₆₆": 75.6}, "minus_measured": {"bulk modulus": 8.2, "isotropic shear modulus": 0.2, "elastic constant C₁₁": 7, "elastic constant C₁₂": 10.0, "elastic constant C₁₃": 6.6, "elastic constant C₃₃": 7, "elastic constant C₄₄": -1.1, "elastic constant C₆₆": 5.9}, "vCPU_hours": 2.5, "longest_run": "Our DFT code, HSE06+D3 relaxation in a fixed cell for the elastic constants (6 atoms, 64 k-points, spin-polarised, 5 steps): 5.2 min on 16 vCPUs (Intel Xeon)"}, {"method": "HSEsol", "program": "our DFT code", "structure_from": "HSEsol", "calculation": "small strains in a hybrid", "magnetic_order_of_its_ground_state": "antiferromagnetic", "caution": "Some of these results are doubtful; see the notes after them.", "values": {"bulk modulus": 98.8, "isotropic shear modulus": 31.1, "elastic constant C₁₁": 112, "elastic constant C₁₂": 90.2, "elastic constant C₁₃": 80.4, "elastic constant C₃₃": 177, "elastic constant C₄₄": 30.0, "elastic constant C₆₆": 75.1}, "minus_measured": {"bulk modulus": 10.5, "isotropic shear modulus": 1.1, "elastic constant C₁₁": 10, "elastic constant C₁₂": 10.5, "elastic constant C₁₃": 9.5, "elastic constant C₃₃": 12, "elastic constant C₄₄": -0.9, "elastic constant C₆₆": 5.4}, "vCPU_hours": 1.9, "longest_run": "Our DFT code, HSEsol relaxation in a fixed cell for the elastic constants (6 atoms, 64 k-points, spin-polarised, 5 steps): 2.1 min on 16 vCPUs (AMD EPYC)", "notes_on_the_results": {"notes": ["Our DFT code strained the relaxed crystal in HSEsol. Its stresses aren't corrected for its coarse k-mesh, since r²SCAN may not hold this insulator's state."]}}, {"method": "PBE0", "program": "our DFT code", "structure_from": "PBE0", "calculation": "small strains in a hybrid", "magnetic_order_of_its_ground_state": "antiferromagnetic", "notes": ["Our DFT code strained the relaxed crystal in PBE0. Its stresses aren't corrected for its coarse k-mesh, since r²SCAN may not hold this insulator's state."], "values": {"bulk modulus": 91.1, "isotropic shear modulus": 30.7, "elastic constant C₁₁": 105, "elastic constant C₁₂": 81.7, "elastic constant C₁₃": 73.0, "elastic constant C₃₃": 167, "elastic constant C₄₄": 29.7, "elastic constant C₆₆": 70.1}, "minus_measured": {"bulk modulus": 2.8, "isotropic shear modulus": 0.7, "elastic constant C₁₁": 3, "elastic constant C₁₂": 2.0, "elastic constant C₁₃": 2.1, "elastic constant C₃₃": 2, "elastic constant C₄₄": -1.2, "elastic constant C₆₆": 0.4}, "vCPU_hours": 1.6, "longest_run": "Our DFT code, PBE0 relaxation in a fixed cell for the elastic constants (6 atoms, 64 k-points, spin-polarised, 4 steps): 1.8 min on 16 vCPUs (AMD EPYC)"}, {"method": "r²SCAN0", "program": "our DFT code", "structure_from": "r²SCAN0", "calculation": "small strains in a hybrid", "magnetic_order_of_its_ground_state": "antiferromagnetic", "caution": "Some of these results are doubtful; see the notes after them.", "values": {"bulk modulus": 100, "isotropic shear modulus": 31.7, "elastic constant C₁₁": 113, "elastic constant C₁₂": 92.0, "elastic constant C₁₃": 80.6, "elastic constant C₃₃": 180, "elastic constant C₄₄": 30.8, "elastic constant C₆₆": 77.5}, "minus_measured": {"bulk modulus": 12, "isotropic shear modulus": 1.7, "elastic constant C₁₁": 11, "elastic constant C₁₂": 12.3, "elastic constant C₁₃": 9.7, "elastic constant C₃₃": 15, "elastic constant C₄₄": -0.1, "elastic constant C₆₆": 7.8}, "vCPU_hours": 2.4, "longest_run": "Our DFT code, r²SCAN0 relaxation in a fixed cell for the elastic constants (6 atoms, 64 k-points, spin-polarised, 4 steps): 2.1 min on 16 vCPUs (AMD EPYC)", "notes_on_the_results": {"notes": ["Our DFT code strained the relaxed crystal in r²SCAN0. Its stresses aren't corrected for its coarse k-mesh, since r²SCAN may not hold this insulator's state."]}}, {"method": "r²SCANh", "program": "our DFT code", "structure_from": "r²SCANh", "calculation": "small strains in a hybrid", "magnetic_order_of_its_ground_state": "antiferromagnetic", "notes": ["Our DFT code strained the relaxed crystal in r²SCANh. Its stresses aren't corrected for its coarse k-mesh, since r²SCAN may not hold this insulator's state."], "values": {"bulk modulus": 98.6, "isotropic shear modulus": 30.5, "elastic constant C₁₁": 111, "elastic constant C₁₂": 90.6, "elastic constant C₁₃": 80.4, "elastic constant C₃₃": 174, "elastic constant C₄₄": 29.8, "elastic constant C₆₆": 74.6}, "minus_measured": {"bulk modulus": 10.3, "isotropic shear modulus": 0.5, "elastic constant C₁₁": 9, "elastic constant C₁₂": 10.9, "elastic constant C₁₃": 9.5, "elastic constant C₃₃": 9, "elastic constant C₄₄": -1.1, "elastic constant C₆₆": 4.9}, "vCPU_hours": 1.8, "longest_run": "Our DFT code, r²SCANh relaxation in a fixed cell for the elastic constants (6 atoms, 64 k-points, spin-polarised, 5 steps): 1.9 min on 16 vCPUs (AMD EPYC)"}], "the RPA": [{"method": "RPA", "program": "VASP 6.6.1; our DFT code", "structure_from": "r²SCAN+U", "calculation": "the RPA on the bulk modulus", "magnetic_order_of_its_ground_state": "antiferromagnetic", "uncertainty_of_the_calculation": {"bulk modulus": 13.5}, "values": {"bulk modulus": 97.7}, "minus_measured": {"bulk modulus": 9.4}}]}, "without_a_value": [{"methods": ["AFQMC on the volume"], "why": "Our set-up doesn't run it: As it's set up here, AFQMC walks closed shells at one k-point, so it takes only an insulator without moments, and this crystal isn't one."}, {"methods": ["quasi-harmonic phonons in a learned potential (potential: PET-MAD)"], "why": "Our set-up doesn't run it: PET-MAD learned from calculations without spin."}, {"methods": ["quasi-harmonic phonons in a learned potential (potential: PET-OMAD)"], "why": "Our set-up doesn't run it: PET-OMAD learned from calculations without spin."}], "notes_on_the_results": {"notes_on_several_methods": [{"methods": ["PBE+D3", "revPBE+D3", "r²SCAN+D3", "HSE06+D3"], "note": "D3's coefficients change steeply with this crystal's size, which may have given it a false cell, energy, modulus or magnetic order."}]}}